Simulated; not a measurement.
{"formula": "PbCrO4", "space_group": "P2_1/c", "property": "formation and cohesive energy", "units": {"formation energy": "eV per atom", "cohesive energy": "eV per atom"}, "notes": ["A measured enthalpy of formation is usually for about 298 K, and from the elements in their standard states. It includes zero-point motion and the heat that the compound and its elements take up from 0 K, which a calculated formation energy leaves out.", "The measured volume is a single paper's, mostly at room temperature, and other papers' can differ from it by 1 or 2%.", "The starting structure is a measured one from the Crystallography Open Database, with 24 atoms in the primitive cell.", "The ground states with a U are in PBE+U (U = 2.8 eV on Cr).", "A method without structure_from relaxed the crystal itself. Its time sums all of its runs on this crystal, with any search of magnetic orders. A method with structure_from starts from that ground state, whose runs its time leaves out, and so does one with relaxed_again_from, which then relaxes the crystal by its own method. Runs on elements and free atoms, which many crystals share, are mostly left out too. Machines differ, so like runs' times can differ severalfold. K-points are counted before symmetry."], "caution": "Some of these results are doubtful; see the notes after them.", "measured": [{"quantity": "enthalpy of formation", "value": -1.601, "conditions": "at 298 K, by solution calorimetry, taken here to be of the form with space group P2_1/c", "source": "quoted by Sahu et al., The Journal of Chemical Thermodynamics, 2010"}, {"quantity": "cohesive energy", "value": 4.35, "conditions": "as an enthalpy, which we made from the first enthalpy of formation above and the elements' measured enthalpies of atomisation at 298 K", "source": "for the elements, Cox et al., CODATA Key Values for Thermodynamics, 1989; McBride et al., NASA Glenn Coefficients for Calculating Thermodynamic Properties of Individual Species, 2002", "remark": "Vibrations, and the free atoms' spin–orbit coupling, usually put such a value below the cohesive energy that is calculated without them, most of all with light or with heavy elements."}], "calculated": {"the local density approximation": [{"method": "LDA", "program": "our DFT code", "notes": ["Its PAW files were made for PBE, and in tests two programs' LDA formation energies typically differed by 0.01 eV per atom, and by 0.02 in oxides."], "values": {"formation energy": -1.898}, "minus_measured": {"formation energy": -0.297}, "volume_above_measured_percent": -6.3, "vCPU_hours": 0.46, "longest_run": "Our DFT code, LDA single point (24 atoms, 36 k-points, spin-polarised): 71 s on 4 vCPUs (Intel Xeon)"}], "GGAs": [{"method": "BLYP", "program": "our DFT code", "values": {"formation energy": -1.828}, "minus_measured": {"formation energy": -0.227}, "volume_above_measured_percent": 15.3, "vCPU_hours": 1.2, "longest_run": "Our DFT code, BLYP single point (24 atoms, 36 k-points, spin-polarised): 76 s on 4 vCPUs (Intel Xeon)"}, {"method": "PBE", "program": "VASP 6.6.1", "values": {"formation energy": -1.691}, "minus_measured": {"formation energy": -0.09}, "volume_above_measured_percent": 6.4}, {"method": "PBE", "program": "our DFT code", "values": {"formation energy": -1.691}, "minus_measured": {"formation energy": -0.09}, "volume_above_measured_percent": 6.5, "vCPU_hours": 0.64, "longest_run": "Our DFT code, PBE single point (24 atoms, 36 k-points, spin-polarised): 79 s on 4 vCPUs (Intel Xeon)"}, {"method": "PBEsol", "program": "our DFT code", "values": {"formation energy": -1.698}, "minus_measured": {"formation energy": -0.097}, "volume_above_measured_percent": -1.2, "vCPU_hours": 0.36, "longest_run": "Our DFT code, PBEsol single point (24 atoms, 36 k-points, spin-polarised): 72 s on 4 vCPUs (Intel Xeon)"}, {"method": "PBEsol", "program": "VASP 6.6.1", "values": {"formation energy": -1.705}, "minus_measured": {"formation energy": -0.104}, "volume_above_measured_percent": -1.2}, {"method": "revPBE", "program": "our DFT code", "caution": "Some of these results are doubtful; see the notes after them.", "values": {"formation energy": -1.592}, "minus_measured": {"formation energy": 0.009}, "volume_above_measured_percent": 17.4, "vCPU_hours": 1.1, "longest_run": "Our DFT code, revPBE single point (24 atoms, 36 k-points, spin-polarised): 77 s on 4 vCPUs (Intel Xeon)", "notes_on_the_results": {"notes": ["Its relaxation moved far from the starting structure, so its bonding may differ from the real crystal's."]}}, {"method": "RPBE", "program": "our DFT code", "caution": "Some of these results are doubtful; see the notes after them.", "values": {"formation energy": -1.604}, "minus_measured": {"formation energy": -0.003}, "volume_above_measured_percent": 19.7, "vCPU_hours": 1.5, "longest_run": "Our DFT code, RPBE single point (24 atoms, 36 k-points, spin-polarised): 76 s on 4 vCPUs (Intel Xeon)", "notes_on_the_results": {"notes": ["Its relaxation moved far from the starting structure, so its bonding may differ from the real crystal's."]}}], "GGAs with dispersion forces": [{"method": "BEEF-vdW", "program": "VASP 6.6.1", "values": {"formation energy": -1.719}, "minus_measured": {"formation energy": -0.118}, "volume_above_measured_percent": 9.4}, {"method": "optB86b-vdW", "program": "VASP 6.6.1", "values": {"formation energy": -1.807}, "minus_measured": {"formation energy": -0.206}, "volume_above_measured_percent": 0.1}, {"method": "optB88-vdW", "program": "VASP 6.6.1", "values": {"formation energy": -1.885}, "minus_measured": {"formation energy": -0.284}, "volume_above_measured_percent": 1.2}, {"method": "PBE+D3", "program": "our DFT code", "caution": "Some of these results are doubtful; see the notes after them.", "values": {"formation energy": -1.723}, "minus_measured": {"formation energy": -0.122}, "volume_above_measured_percent": 1.3, "vCPU_hours": 0.36, "longest_run": "Our DFT code, PBE+D3 single point (24 atoms, 36 k-points, spin-polarised): 80 s on 4 vCPUs (Intel Xeon)"}, {"method": "rev-vdW-DF2", "program": "VASP 6.6.1", "values": {"formation energy": -1.798}, "minus_measured": {"formation energy": -0.197}, "volume_above_measured_percent": 0.9}, {"method": "revPBE+D3", "program": "our DFT code", "caution": "Some of these results are doubtful; see the notes after them.", "values": {"formation energy": -1.652}, "minus_measured": {"formation energy": -0.051}, "volume_above_measured_percent": 2.5, "vCPU_hours": 0.58, "longest_run": "Our DFT code, revPBE+D3 single point (24 atoms, 36 k-points, spin-polarised): 82 s on 4 vCPUs (Intel Xeon)"}, {"method": "rVV10", "program": "VASP 6.6.1", "values": {"formation energy": -1.851}, "minus_measured": {"formation energy": -0.25}, "volume_above_measured_percent": 2.2}, {"method": "vdW-DF-cx", "program": "VASP 6.6.1", "values": {"formation energy": -1.737}, "minus_measured": {"formation energy": -0.136}, "volume_above_measured_percent": -1.0}, {"method": "vdW-DF2", "program": "VASP 6.6.1", "values": {"formation energy": -1.996}, "minus_measured": {"formation energy": -0.395}, "volume_above_measured_percent": 9.4}, {"method": "vdW-DF3-opt2", "program": "VASP 6.6.1", "values": {"formation energy": -1.825}, "minus_measured": {"formation energy": -0.224}, "volume_above_measured_percent": 0.0}], "meta-GGAs": [{"method": "LAK", "program": "VASP 6.6.1", "values": {"formation energy": -1.827}, "minus_measured": {"formation energy": -0.226}, "volume_above_measured_percent": 3.5}, {"method": "MS2", "program": "VASP 6.6.1", "values": {"formation energy": -1.618}, "minus_measured": {"formation energy": -0.017}, "volume_above_measured_percent": -0.5}, {"method": "revTPSS", "program": "VASP 6.6.1", "notes": ["In our tests this functional took one or more elements, which it isn't run on, to energies that seem too low by over 0.1 eV per atom. A compound could do the same."], "values": {"formation energy": -1.599}, "minus_measured": {"formation energy": 0.002}, "volume_above_measured_percent": 0.6}, {"method": "r²SCAN", "program": "our DFT code", "values": {"formation energy": -1.765, "cohesive energy": 4.71}, "minus_measured": {"formation energy": -0.164, "cohesive energy": 0.36}, "volume_above_measured_percent": 0.1, "vCPU_hours": 0.85, "H100_GPU_hours": 0.0026, "longest_run": "Our DFT code, r²SCAN relaxation (24 atoms, 36 k-points, 14 steps): 6.2 min on 4 vCPUs (Intel Xeon Platinum 8488C)"}, {"method": "r²SCAN", "program": "VASP 6.6.1", "values": {"formation energy": -1.772, "cohesive energy": 4.69}, "minus_measured": {"formation energy": -0.171, "cohesive energy": 0.34}, "volume_above_measured_percent": 0.2}, {"method": "r²SCAN", "program": "ABINIT 10.8.3", "notes": ["With this program's PAW files, the formation energies of some oxides, nitrides and fluorides lay 0.04 to 0.07 eV per atom from another program's in tests."], "values": {"formation energy": -1.752}, "minus_measured": {"formation energy": -0.151}, "volume_above_measured_percent": 0.1}, {"method": "r²SCAN+D3", "program": "our DFT code", "caution": "Some of these results are doubtful; see the notes after them.", "values": {"formation energy": -1.788}, "minus_measured": {"formation energy": -0.187}, "volume_above_measured_percent": -1.7, "vCPU_hours": 0.79, "longest_run": "Our DFT code, r²SCAN+D3 relaxation (24 atoms, 36 k-points, 14 steps): 57 s on 16 vCPUs (AMD EPYC)"}, {"method": "r²SCAN+D4", "program": "our DFT code", "values": {"formation energy": -1.809}, "minus_measured": {"formation energy": -0.208}, "volume_above_measured_percent": 0.0, "vCPU_hours": 1.4, "longest_run": "Our DFT code, r²SCAN+D4 relaxation (24 atoms, 36 k-points, 18 steps): 2.8 min on 16 vCPUs (Intel Xeon)"}, {"method": "r²SCAN+rVV10", "program": "our DFT code", "values": {"formation energy": -1.797, "cohesive energy": 4.84}, "minus_measured": {"formation energy": -0.196, "cohesive energy": 0.49}, "volume_above_measured_percent": -2.4, "vCPU_hours": 1.2, "longest_run": "Our DFT code, r²SCAN+rVV10 relaxation (24 atoms, 36 k-points, 13 steps): 1.8 min on 16 vCPUs (AMD EPYC)"}, {"method": "SCAN", "program": "VASP 6.6.1", "values": {"formation energy": -1.742}, "minus_measured": {"formation energy": -0.141}, "volume_above_measured_percent": -0.6}, {"method": "r²SCAN+rVV10, corrected for spin–orbit coupling", "program": "our DFT code", "structure_from": "r²SCAN+rVV10", "spin_orbit_shift_from": {"formation energy": "r²SCAN+rVV10+SOC in our DFT code"}, "values": {"formation energy": -1.736}, "minus_measured": {"formation energy": -0.135}, "vCPU_hours": 0.52, "longest_run": "Our DFT code, r²SCAN+rVV10+SOC single point with band energies (24 atoms, 3×3×3 k-mesh, bands at 16 k-points): 1.9 min on 16 vCPUs (Intel Xeon)"}, {"method": "r²SCAN, corrected for spin–orbit coupling", "program": "our DFT code", "structure_from": "r²SCAN", "spin_orbit_shift_from": {"formation energy": "r²SCAN+SOC in our DFT code"}, "values": {"formation energy": -1.704}, "minus_measured": {"formation energy": -0.103}, "vCPU_hours": 0.45, "longest_run": "Our DFT code, r²SCAN+SOC single point with band energies (24 atoms, 3×3×3 k-mesh, bands at 16 k-points): 6.8 min on 4 vCPUs (Intel Xeon 6975P-C)"}], "functionals with a Hubbard U": [{"method": "PBE+U", "program": "our DFT code", "is_fitted_to_such_measurements": true, "notes": ["The reference energies of O₂, F₂, Cl₂ and each metal with a U, and most values of U, were fitted to measured formation enthalpies, which may have included this crystal's."], "values": {"formation energy": -1.762}, "minus_measured": {"formation energy": -0.161}, "volume_above_measured_percent": 6.5, "vCPU_hours": 0.87, "longest_run": "Our DFT code, PBE+U relaxation (24 atoms, 36 k-points, 18 steps): 97 s on 16 vCPUs (Intel Xeon)"}], "hybrid functionals": [{"method": "B3LYP", "program": "our DFT code", "values": {"formation energy": -1.667}, "minus_measured": {"formation energy": -0.066}, "volume_above_measured_percent": 8.6, "vCPU_hours": 2.3, "longest_run": "Our DFT code, B3LYP single point (24 atoms, 20 k-points, spin-polarised): 3.2 min on 16 vCPUs (AMD EPYC)"}, {"method": "HSE06", "program": "our DFT code", "values": {"formation energy": -1.431}, "minus_measured": {"formation energy": 0.17}, "volume_above_measured_percent": 3.6, "vCPU_hours": 8.9, "H100_GPU_hours": 0.0015, "longest_run": "Our DFT code, HSE06 relaxation (24 atoms, 20 k-points, 11 steps): 13 min on 16 vCPUs (AMD EPYC)"}, {"method": "HSE06+D3", "program": "our DFT code", "caution": "Some of these results are doubtful; see the notes after them.", "values": {"formation energy": -1.462}, "minus_measured": {"formation energy": 0.139}, "volume_above_measured_percent": -2.1, "vCPU_hours": 11, "longest_run": "Our DFT code, HSE06+D3 relaxation (24 atoms, 20 k-points, 8 steps): 20 min on 16 vCPUs (Intel Xeon)"}, {"method": "HSEsol", "program": "our DFT code", "values": {"formation energy": -1.482}, "minus_measured": {"formation energy": 0.119}, "volume_above_measured_percent": -2.0, "vCPU_hours": 8.7, "longest_run": "Our DFT code, HSEsol relaxation (24 atoms, 20 k-points, 9 steps): 12 min on 16 vCPUs (AMD EPYC)"}, {"method": "PBE0", "program": "our DFT code", "values": {"formation energy": -1.441}, "minus_measured": {"formation energy": 0.16}, "volume_above_measured_percent": 3.3, "vCPU_hours": 2.9, "longest_run": "Our DFT code, PBE0 single point (24 atoms, 20 k-points, spin-polarised): 4.1 min on 16 vCPUs (AMD EPYC)"}, {"method": "r²SCAN0", "program": "our DFT code", "values": {"formation energy": -1.444}, "minus_measured": {"formation energy": 0.157}, "volume_above_measured_percent": -0.5, "vCPU_hours": 2.6, "longest_run": "Our DFT code, r²SCAN0 single point (24 atoms, 20 k-points, spin-polarised): 4.3 min on 16 vCPUs (AMD EPYC)"}, {"method": "r²SCANh", "program": "our DFT code", "values": {"formation energy": -1.644}, "minus_measured": {"formation energy": -0.043}, "volume_above_measured_percent": -0.2, "vCPU_hours": 2.1, "longest_run": "Our DFT code, r²SCANh single point (24 atoms, 20 k-points, spin-polarised): 2.9 min on 16 vCPUs (AMD EPYC)"}, {"method": "HSE06, corrected for spin–orbit coupling", "program": "our DFT code", "structure_from": "HSE06", "spin_orbit_shift_from": {"formation energy": "r²SCAN+SOC in our DFT code"}, "values": {"formation energy": -1.37}, "minus_measured": {"formation energy": 0.231}, "vCPU_hours": 3.7, "longest_run": "Our DFT code, HSE06+SOC single point with band energies (24 atoms, 12 k-points, bands at 3 k-points): 6.0 min on 32 vCPUs (Intel Xeon)"}]}, "without_a_value": [{"methods": ["AM05 in VASP"], "why": "It ran, and gave no value of this that we count. Its report says: Elemental O couldn't be calculated in AM05, so there is no formation energy."}, {"methods": ["r²SCAN-L in VASP"], "why": "Our set-up doesn't run it."}, {"methods": ["OFR2 in VASP"], "why": "Our set-up doesn't run it."}], "notes_on_the_results": {"notes_on_several_methods": [{"methods": ["PBE+D3", "revPBE+D3", "r²SCAN+D3", "HSE06+D3"], "note": "D3's coefficients change steeply with this crystal's size, which may have given it a false cell, energy, modulus or magnetic order."}]}}